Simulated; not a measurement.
{"formula": "ZnF2", "space_group": "P4_2/mnm", "property": "heat capacity and entropy", "units": {"heat capacity": "J/(K·mol of atoms)", "standard entropy": "J/(K·mol of atoms)"}, "notes": ["A measured heat capacity is at constant pressure, and so tends to lie above one at constant volume. It also includes any share of the spins and of the conduction electrons.", "A measured entropy includes any share of the spins and of the conduction electrons, and what expansion adds, which a value at a fixed volume leaves out.", "The starting structure is a measured one from the Crystallography Open Database, with 6 atoms in the primitive cell.", "A method without structure_from relaxed the crystal itself. Its time sums all of its runs on this crystal, with any search of magnetic orders. A method with structure_from starts from that ground state, whose runs its time leaves out, and so does one with relaxed_again_from, which then relaxes the crystal by its own method. Runs on elements and free atoms, which many crystals share, are mostly left out too. Machines differ, so like runs' times can differ severalfold. K-points are counted before symmetry."], "measured": [{"quantity": "heat capacity", "value": 21.9, "conditions": "at 298.15 K", "source": "quoted by the CRC Handbook of Chemistry and Physics, 2000"}, {"quantity": "standard entropy", "value": 24.57, "conditions": "at 298.15 K", "source": "quoted by the CRC Handbook of Chemistry and Physics, 2000"}], "calculated": {"learned potentials": [{"method": "PET-MAD", "program": "the learned potential PET-MAD", "relaxed_again_from": "r²SCAN", "calculation": "harmonic phonons in a learned potential", "qualified_as": {"heat capacity": "harmonic, at constant volume, on a structure that the potential relaxed and DFT didn't, at 298 K", "standard entropy": "harmonic, on a structure that the potential relaxed and DFT didn't, at 298 K"}, "values": {"heat capacity": 21.6, "standard entropy": 25.1}, "minus_measured": {"heat capacity": -0.3, "standard entropy": 0.5}, "vCPU_hours": 0.091, "longest_run": "phonopy, phonon spectrum and thermal properties from given force constants (6 atoms): 2 s on 4 vCPUs (AMD EPYC)"}, {"method": "PET-MAD, quasi-harmonic to first order, at constant pressure, on a structure that the potential relaxed and DFT didn't, at 300 K", "program": "the learned potential PET-MAD", "relaxed_again_from": "r²SCAN", "calculation": "quasi-harmonic phonons in a learned potential", "values": {"heat capacity": 21.9}, "minus_measured": {"heat capacity": 0.0}, "vCPU_hours": 0.15, "longest_run": "The learned potential PET-MAD, relaxation, and quasi-harmonic phonons in supercells (6-atom unit cell): 1.8 min on 4 vCPUs (AMD EPYC)"}, {"method": "PET-OMAD, quasi-harmonic to first order, at constant pressure, on a structure that the potential relaxed and DFT didn't, at 300 K", "program": "the learned potential PET-OMAD", "relaxed_again_from": "r²SCAN", "calculation": "quasi-harmonic phonons in a learned potential", "values": {"heat capacity": 22.0}, "minus_measured": {"heat capacity": 0.1}, "vCPU_hours": 0.11, "longest_run": "The learned potential PET-OMAD, relaxation, and quasi-harmonic phonons in supercells (6-atom unit cell): 80 s on 4 vCPUs (AMD EPYC)"}, {"method": "PET-OMat", "program": "the learned potential PET-OMat", "relaxed_again_from": "r²SCAN", "calculation": "harmonic phonons in a learned potential", "qualified_as": {"heat capacity": "harmonic, at constant volume, on a structure that the potential relaxed and DFT didn't, at 298 K", "standard entropy": "harmonic, on a structure that the potential relaxed and DFT didn't, at 298 K"}, "values": {"heat capacity": 22.0, "standard entropy": 26.3}, "minus_measured": {"heat capacity": 0.1, "standard entropy": 1.7}, "vCPU_hours": 0.063, "longest_run": "phonopy, phonon spectrum and thermal properties from given force constants (6 atoms): 2 s on 4 vCPUs (AMD EPYC)"}, {"method": "PET-OMat, quasi-harmonic to first order, at constant pressure, on a structure that the potential relaxed and DFT didn't, at 300 K", "program": "the learned potential PET-OMat", "relaxed_again_from": "r²SCAN", "calculation": "quasi-harmonic phonons in a learned potential", "values": {"heat capacity": 22.3}, "minus_measured": {"heat capacity": 0.4}, "vCPU_hours": 0.2, "longest_run": "The learned potential PET-OMat, relaxation, and quasi-harmonic phonons in supercells (6-atom unit cell): 2.6 min on 4 vCPUs (AMD EPYC)"}], "GGAs": [{"method": "PBEsol", "program": "dft", "relaxed_again_from": "r²SCAN", "calculation": "harmonic phonons", "qualified_as": {"heat capacity": "harmonic, at constant volume, at 298 K, on the crystal relaxed again in that", "standard entropy": "harmonic, at 298 K, on the crystal relaxed again in that"}, "values": {"heat capacity": 21.8, "standard entropy": 25.6}, "minus_measured": {"heat capacity": -0.1, "standard entropy": 1.0}, "vCPU_hours": 2.4, "longest_run": "PBEsol single point (48 atoms, 32 k-points): 61 s on 16 vCPUs (Intel Xeon)"}, {"method": "PBEsol, quasi-harmonic to first order, at constant pressure, with the electrons' part, if any, at 300 K, on the crystal relaxed again in that", "program": "The DFT code; the learned potential PET-OMAD; the learned potential PET-MAD; the learned potential PET-OMat", "relaxed_again_from": "r²SCAN", "calculation": "quasi-harmonic phonons", "notes": ["Learned potentials only chose its wavevectors and screened its stability."], "values": {"heat capacity": 22.0}, "minus_measured": {"heat capacity": 0.1}, "vCPU_hours": 1.4, "longest_run": "PBEsol single point (24 atoms, 64 k-points): 70 s on 4 vCPUs (Intel Xeon)"}], "meta-GGAs": [{"method": "r²SCAN", "program": "dft", "structure_from": "r²SCAN", "calculation": "harmonic phonons", "qualified_as": {"heat capacity": "harmonic, at constant volume, at 298 K", "standard entropy": "harmonic, at 298 K"}, "values": {"heat capacity": 21.6, "standard entropy": 24.8}, "minus_measured": {"heat capacity": -0.3, "standard entropy": 0.2}, "vCPU_hours": 4.0, "longest_run": "r²SCAN single point (48 atoms, 32 k-points): 86 s on 16 vCPUs (Intel Xeon)"}, {"method": "r²SCAN, quasi-harmonic to first order, at constant pressure, with the electrons' part, if any, at 300 K", "program": "The DFT code; the learned potential PET-OMAD; the learned potential PET-MAD; the learned potential PET-OMat", "structure_from": "r²SCAN", "calculation": "quasi-harmonic phonons", "notes": ["Learned potentials only chose its wavevectors and screened its stability."], "values": {"heat capacity": 21.8}, "minus_measured": {"heat capacity": -0.1}, "vCPU_hours": 1.5, "longest_run": "r²SCAN single point (24 atoms, 32 k-points): 76 s on 4 vCPUs (Intel Xeon)"}]}, "without_a_value": [{"methods": ["harmonic phonons in a learned potential (potential: PET-OMAD), on r²SCAN"], "why": "It ran, and gave no value of this that we count. Its report says: The following don't count as values, since they need every mode to be real."}]}